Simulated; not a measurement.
{"formula": "AlH3", "space_group": "R-3c", "property": "formation and cohesive energy", "units": {"formation energy": "eV per atom", "cohesive energy": "eV per atom"}, "notes": ["A measured enthalpy of formation is usually for about 298 K, and from the elements in their standard states. It includes zero-point motion and the heat that the compound and its elements take up from 0 K, which a calculated formation energy leaves out.", "The starting structure is a calculated one from the Materials Project, with 8 atoms in the primitive cell.", "A method without structure_from relaxed the crystal itself. Its time sums all of its runs on this crystal, with any search of magnetic orders. A method with structure_from starts from that ground state, whose runs its time leaves out, and so does one with relaxed_again_from, which then relaxes the crystal by its own method. Runs on elements and free atoms, which many crystals share, are mostly left out too. Machines differ, so like runs' times can differ severalfold. K-points are counted before symmetry."], "measured": [{"quantity": "enthalpy of formation", "value": -0.0295, "conditions": "by calorimetry, taken here to be of the form with space group R-3c", "source": "quoted by Graetz and Reilly, Journal of Alloys and Compounds, 2006"}, {"quantity": "cohesive energy", "value": 2.58, "conditions": "as an enthalpy, which we made from the first enthalpy of formation above and the elements' measured enthalpies of atomisation at 298 K", "source": "for the elements, Cox et al., CODATA Key Values for Thermodynamics, 1989", "remark": "Vibrations, and the free atoms' spin–orbit coupling, usually put such a value below the cohesive energy that is calculated without them, most of all with light or with heavy elements."}], "calculated": {"learned potentials": [{"method": "MACE-MPA-0 (a learned potential that was trained on PBE), at its own relaxed structure and not DFT's", "program": "UPET 0.3.1; MACE 0.3.16; ASE 3.30", "values": {"formation energy": 0.0}, "minus_measured": {"formation energy": 0.029}, "vCPU_hours": 0.21, "longest_run": "The learned potentials MACE-MPA-0, PET-MAD, PET-OMat and PET-OMATPES, relaxation in each (24 atoms): 42 s on 4 vCPUs (AMD EPYC)", "time_is_shared_with": ["PET-MAD", "PET-OMATPES", "PET-OMat"]}, {"method": "PET-MAD (a learned potential that was trained on r²SCAN), at its own relaxed structure and not DFT's", "program": "UPET 0.3.1; MACE 0.3.16; ASE 3.30", "values": {"formation energy": -0.069}, "minus_measured": {"formation energy": -0.04}, "vCPU_hours": 0.21, "longest_run": "The learned potentials MACE-MPA-0, PET-MAD, PET-OMat and PET-OMATPES, relaxation in each (24 atoms): 42 s on 4 vCPUs (AMD EPYC)", "time_is_shared_with": ["PET-OMATPES", "PET-OMat", "MACE-MPA-0"]}, {"method": "PET-OMat (a learned potential that was trained on PBE), at its own relaxed structure and not DFT's", "program": "UPET 0.3.1; MACE 0.3.16; ASE 3.30", "values": {"formation energy": 0.001}, "minus_measured": {"formation energy": 0.03}, "vCPU_hours": 0.21, "longest_run": "The learned potentials MACE-MPA-0, PET-MAD, PET-OMat and PET-OMATPES, relaxation in each (24 atoms): 42 s on 4 vCPUs (AMD EPYC)", "time_is_shared_with": ["PET-MAD", "PET-OMATPES", "MACE-MPA-0"]}, {"method": "PET-OMATPES (a learned potential that was trained on r²SCAN), at its own relaxed structure and not DFT's", "program": "UPET 0.3.1; MACE 0.3.16; ASE 3.30", "values": {"formation energy": -0.076}, "minus_measured": {"formation energy": -0.046}, "vCPU_hours": 0.21, "longest_run": "The learned potentials MACE-MPA-0, PET-MAD, PET-OMat and PET-OMATPES, relaxation in each (24 atoms): 42 s on 4 vCPUs (AMD EPYC)", "time_is_shared_with": ["PET-MAD", "PET-OMat", "MACE-MPA-0"]}], "the local density approximation": [{"method": "LDA", "program": "our DFT code", "notes": ["Its PAW files were made for PBE, and in tests two programs' LDA formation energies typically differed by 0.01 eV per atom, and by 0.02 in oxides."], "values": {"formation energy": -0.133}, "minus_measured": {"formation energy": -0.104}, "vCPU_hours": 0.019, "longest_run": "Our DFT code, LDA relaxation (8 atoms, 5×5×5 k-mesh, 7 steps): 3 s on 4 vCPUs (AMD EPYC)"}], "GGAs": [{"method": "AM05", "program": "VASP 6.6.1", "notes": ["H₂ and N₂ may have been run in smaller boxes in this functional, which moves their energies by about 4 and 3 meV per atom."], "values": {"formation energy": 0.054}, "minus_measured": {"formation energy": 0.083}}, {"method": "BLYP", "program": "our DFT code", "values": {"formation energy": -0.12}, "minus_measured": {"formation energy": -0.09}, "vCPU_hours": 0.021, "longest_run": "Our DFT code, BLYP relaxation (8 atoms, 5×5×5 k-mesh, 10 steps): 4 s on 4 vCPUs (AMD EPYC)"}, {"method": "PBE", "program": "VASP 6.6.1", "values": {"formation energy": -0.004}, "minus_measured": {"formation energy": 0.025}}, {"method": "PBE", "program": "our DFT code", "values": {"formation energy": -0.003}, "minus_measured": {"formation energy": 0.026}, "vCPU_hours": 0.018, "longest_run": "Our DFT code, PBE single point (8 atoms, 5×5×5 k-mesh, spin-polarised): 3 s on 4 vCPUs (AMD EPYC)"}, {"method": "PBEsol", "program": "our DFT code", "values": {"formation energy": -0.032}, "minus_measured": {"formation energy": -0.003}, "vCPU_hours": 0.023, "longest_run": "Our DFT code, PBEsol relaxation (8 atoms, 5×5×5 k-mesh, 7 steps): 4 s on 4 vCPUs (AMD EPYC)"}, {"method": "PBEsol", "program": "VASP 6.6.1", "values": {"formation energy": -0.034}, "minus_measured": {"formation energy": -0.005}}, {"method": "revPBE", "program": "our DFT code", "values": {"formation energy": 0.06}, "minus_measured": {"formation energy": 0.089}, "vCPU_hours": 0.02, "longest_run": "Our DFT code, revPBE relaxation (8 atoms, 5×5×5 k-mesh, 12 steps): 5 s on 4 vCPUs (AMD EPYC)"}, {"method": "RPBE", "program": "our DFT code", "values": {"formation energy": 0.057}, "minus_measured": {"formation energy": 0.086}, "vCPU_hours": 0.02, "longest_run": "Our DFT code, RPBE relaxation (8 atoms, 5×5×5 k-mesh, 10 steps): 5 s on 4 vCPUs (AMD EPYC)"}], "GGAs with dispersion forces": [{"method": "BEEF-vdW", "program": "VASP 6.6.1", "values": {"formation energy": 0.001}, "minus_measured": {"formation energy": 0.03}}, {"method": "optB86b-vdW", "program": "VASP 6.6.1", "values": {"formation energy": -0.063}, "minus_measured": {"formation energy": -0.034}}, {"method": "optB88-vdW", "program": "VASP 6.6.1", "values": {"formation energy": -0.117}, "minus_measured": {"formation energy": -0.088}}, {"method": "PBE+D3", "program": "our DFT code", "values": {"formation energy": -0.028}, "minus_measured": {"formation energy": 0.001}, "vCPU_hours": 0.023, "longest_run": "Our DFT code, PBE+D3 single point with band energies (8 atoms, 162 k-points, bands at 95 k-points): 4 s on 4 vCPUs (AMD EPYC)"}, {"method": "rev-vdW-DF2", "program": "VASP 6.6.1", "values": {"formation energy": -0.058}, "minus_measured": {"formation energy": -0.029}}, {"method": "revPBE+D3", "program": "our DFT code", "values": {"formation energy": 0.006}, "minus_measured": {"formation energy": 0.035}, "vCPU_hours": 0.024, "longest_run": "Our DFT code, revPBE+D3 relaxation (8 atoms, 5×5×5 k-mesh, 7 steps): 4 s on 4 vCPUs (AMD EPYC)"}, {"method": "rVV10", "program": "VASP 6.6.1", "values": {"formation energy": -0.082}, "minus_measured": {"formation energy": -0.053}}, {"method": "vdW-DF-cx", "program": "VASP 6.6.1", "values": {"formation energy": -0.034}, "minus_measured": {"formation energy": -0.005}}, {"method": "vdW-DF2", "program": "VASP 6.6.1", "values": {"formation energy": -0.192}, "minus_measured": {"formation energy": -0.163}}, {"method": "vdW-DF3-opt2", "program": "VASP 6.6.1", "values": {"formation energy": -0.076}, "minus_measured": {"formation energy": -0.046}}, {"method": "BEEF-vdW, with its ensemble's spread", "program": "VASP 6.6.1", "relaxed_again_from": "r²SCAN", "uncertainty_of_the_calculation": {"formation energy": 0.18}, "values": {"formation energy": 0.001}, "minus_measured": {"formation energy": 0.03}}], "meta-GGAs": [{"method": "LAK", "program": "VASP 6.6.1", "values": {"formation energy": -0.093}, "minus_measured": {"formation energy": -0.064}}, {"method": "MS2", "program": "VASP 6.6.1", "values": {"formation energy": -0.145}, "minus_measured": {"formation energy": -0.115}}, {"method": "OFR2", "program": "VASP 6.6.1", "notes": ["In our tests this functional took one or more elements, which it isn't run on, to energies that seem too low by over 0.1 eV per atom. A compound could do the same."], "values": {"formation energy": -0.061}, "minus_measured": {"formation energy": -0.032}}, {"method": "revTPSS", "program": "VASP 6.6.1", "notes": ["In our tests this functional took one or more elements, which it isn't run on, to energies that seem too low by over 0.1 eV per atom. A compound could do the same."], "values": {"formation energy": -0.098}, "minus_measured": {"formation energy": -0.069}}, {"method": "r²SCAN", "program": "our DFT code", "values": {"formation energy": -0.068, "cohesive energy": 2.72}, "minus_measured": {"formation energy": -0.039, "cohesive energy": 0.14}, "vCPU_hours": 0.032, "longest_run": "Our DFT code, r²SCAN relaxation (8 atoms, 5×5×5 k-mesh, 6 steps): 6 s on 4 vCPUs (AMD EPYC)"}, {"method": "r²SCAN", "program": "VASP 6.6.1", "values": {"formation energy": -0.072, "cohesive energy": 2.72}, "minus_measured": {"formation energy": -0.042, "cohesive energy": 0.14}}, {"method": "r²SCAN", "program": "ABINIT 10.8.3", "values": {"formation energy": -0.065}, "minus_measured": {"formation energy": -0.036}}, {"method": "r²SCAN+D3", "program": "our DFT code", "values": {"formation energy": -0.08}, "minus_measured": {"formation energy": -0.051}, "vCPU_hours": 0.028, "longest_run": "Our DFT code, r²SCAN+D3 relaxation (8 atoms, 5×5×5 k-mesh, 7 steps): 5 s on 4 vCPUs (AMD EPYC)"}, {"method": "r²SCAN+D4", "program": "our DFT code", "values": {"formation energy": -0.079}, "minus_measured": {"formation energy": -0.05}, "vCPU_hours": 0.026, "longest_run": "Our DFT code, r²SCAN+D4 relaxation (8 atoms, 5×5×5 k-mesh, 7 steps): 5 s on 4 vCPUs (AMD EPYC)"}, {"method": "r²SCAN+rVV10", "program": "our DFT code", "values": {"formation energy": -0.079, "cohesive energy": 2.77}, "minus_measured": {"formation energy": -0.05, "cohesive energy": 0.19}, "vCPU_hours": 0.024, "longest_run": "Our DFT code, r²SCAN+rVV10 relaxation (8 atoms, 5×5×5 k-mesh, 6 steps): 4 s on 4 vCPUs (AMD EPYC)"}, {"method": "SCAN", "program": "VASP 6.6.1", "values": {"formation energy": -0.089}, "minus_measured": {"formation energy": -0.059}}], "hybrid functionals": [{"method": "B3LYP", "program": "our DFT code", "values": {"formation energy": -0.158}, "minus_measured": {"formation energy": -0.129}, "vCPU_hours": 0.13, "longest_run": "Our DFT code, B3LYP single point with band energies (8 atoms, 5×5×5 k-mesh, bands at 1 k-point): 12 s on 16 vCPUs (Intel Xeon)"}, {"method": "HSE06", "program": "our DFT code", "values": {"formation energy": -0.04}, "minus_measured": {"formation energy": -0.011}, "vCPU_hours": 0.1, "longest_run": "Our DFT code, HSE06 relaxation (8 atoms, 50 k-points, 6 steps): 11 s on 16 vCPUs (AMD EPYC)"}, {"method": "HSE06", "program": "VASP 6.6.1", "values": {"formation energy": -0.038}, "minus_measured": {"formation energy": -0.009}}, {"method": "HSE06+D3", "program": "our DFT code", "values": {"formation energy": -0.047}, "minus_measured": {"formation energy": -0.018}, "vCPU_hours": 0.084, "longest_run": "Our DFT code, HSE06+D3 relaxation (8 atoms, 4×4×4 k-mesh, 7 steps): 10 s on 16 vCPUs (AMD EPYC)"}, {"method": "HSEsol", "program": "our DFT code", "values": {"formation energy": -0.07}, "minus_measured": {"formation energy": -0.041}, "vCPU_hours": 0.28, "longest_run": "Our DFT code, HSEsol relaxation (8 atoms, 50 k-points, 5 steps): 41 s on 16 vCPUs (AMD EPYC)"}, {"method": "PBE0", "program": "our DFT code", "values": {"formation energy": -0.047}, "minus_measured": {"formation energy": -0.018}, "vCPU_hours": 0.1, "longest_run": "Our DFT code, PBE0 relaxation (8 atoms, 50 k-points, 6 steps): 9 s on 16 vCPUs (AMD EPYC)"}, {"method": "r²SCAN0", "program": "our DFT code", "values": {"formation energy": -0.088}, "minus_measured": {"formation energy": -0.058}, "vCPU_hours": 0.14, "longest_run": "Our DFT code, r²SCAN0 relaxation (8 atoms, 50 k-points, 7 steps): 17 s on 16 vCPUs (Intel Xeon)"}, {"method": "r²SCANh", "program": "our DFT code", "values": {"formation energy": -0.076}, "minus_measured": {"formation energy": -0.046}, "vCPU_hours": 0.082, "longest_run": "Our DFT code, r²SCANh relaxation (8 atoms, 50 k-points, 4 steps): 7 s on 16 vCPUs (Intel Xeon)"}], "the RPA": [{"method": "RPA", "program": "VASP 6.6.1", "structure_from": "r²SCAN", "uncertainty_of_the_calculation": {"formation energy": 0.03, "cohesive energy": 0.05}, "notes": ["The RPA's orbitals, r²SCAN's and not PBEsol's, were chosen here partly because they matched measured energies and volumes slightly better, in tests that may have included this crystal."], "values": {"formation energy": -0.09, "cohesive energy": 2.64}, "minus_measured": {"formation energy": -0.06, "cohesive energy": 0.06}}], "quantum Monte Carlo and coupled clusters": [{"method": "AFQMC", "program": "Our DFT code; VASP 6.6.1", "structure_from": "r²SCAN", "uncertainty_of_the_calculation": {"cohesive energy": 0.06}, "notes": ["Our DFT code calculated the energy by auxiliary-field quantum Monte Carlo (AFQMC) for the structure that r²SCAN relaxed, in a supercell of 32 atoms at one k-point, with a basis made from PBEsol's orbitals. VASP carried it to the infinite crystal by the random-phase approximation (RPA) on Hartree–Fock orbitals."], "values": {"cohesive energy": 2.74}, "minus_measured": {"cohesive energy": 0.16}}, {"method": "diffusion Monte Carlo", "program": "QMCPACK 4.4.0; Quantum ESPRESSO 7.5", "structure_from": "r²SCAN", "uncertainty_of_the_calculation": {"cohesive energy": 0.07}, "values": {"cohesive energy": 2.73}, "minus_measured": {"cohesive energy": 0.15}}]}, "without_a_value": [{"methods": ["r²SCAN-L in VASP"], "why": "Our set-up doesn't run it."}]}